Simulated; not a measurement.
{"formula": "ZnSb", "space_group": "Pbca", "property": "cell", "units": {"volume": "Å³ per atom", "a": "Å", "b": "Å", "c": "Å"}, "notes": ["The measured volume is a single paper's, mostly at room temperature, and other papers' can differ from it by 1 or 2%.", "A calculated cell leaves out zero-point and thermal expansion, unless its method names them.", "The starting structure is a measured one from the Crystallography Open Database, with 16 atoms in the primitive cell.", "A method without structure_from relaxed the crystal itself. Its time sums all of its runs on this crystal, with any search of magnetic orders. A method with structure_from starts from that ground state, whose runs its time leaves out, and so does one with relaxed_again_from, which then relaxes the crystal by its own method. Runs on elements and free atoms, which many crystals share, are mostly left out too. Machines differ, so like runs' times can differ severalfold. K-points are counted before symmetry."], "measured": [{"quantity": "volume", "value": 24.41, "conditions": "at an unlisted temperature", "source": "Wyckoff, Crystal Structures, volume 1, 1963; COD 9008882"}, {"quantity": "a", "value": 6.218, "conditions": "at an unlisted temperature", "source": "Wyckoff, Crystal Structures, volume 1, 1963; COD 9008882"}, {"quantity": "b", "value": 7.741, "conditions": "at an unlisted temperature", "source": "Wyckoff, Crystal Structures, volume 1, 1963; COD 9008882"}, {"quantity": "c", "value": 8.115, "conditions": "at an unlisted temperature", "source": "Wyckoff, Crystal Structures, volume 1, 1963; COD 9008882"}], "calculated": {"the local density approximation": [{"method": "LDA", "program": "our DFT code", "values": {"volume": 22.99, "a": 6.092, "b": 7.574, "c": 7.97}, "minus_measured": {"volume": -1.42, "a": -0.126, "b": -0.167, "c": -0.145}, "volume_above_measured_percent": -5.8, "vCPU_hours": 0.42, "longest_run": "Our DFT code, LDA relaxation (16 atoms, 48 k-points, 7 steps): 64 s on 4 vCPUs (AMD EPYC)"}], "GGAs": [{"method": "AM05", "program": "VASP 6.6.1", "values": {"volume": 23.95, "a": 6.163, "b": 7.693, "c": 8.083}, "minus_measured": {"volume": -0.46, "a": -0.055, "b": -0.048, "c": -0.032}, "volume_above_measured_percent": -1.9}, {"method": "BLYP", "program": "our DFT code", "values": {"volume": 27.48, "a": 6.527, "b": 7.986, "c": 8.435}, "minus_measured": {"volume": 3.07, "a": 0.309, "b": 0.245, "c": 0.32}, "volume_above_measured_percent": 12.6, "vCPU_hours": 0.32, "longest_run": "Our DFT code, BLYP relaxation (16 atoms, 48 k-points, 9 steps): 90 s on 4 vCPUs (AMD EPYC)"}, {"method": "PBE", "program": "VASP 6.6.1", "values": {"volume": 25.24, "a": 6.279, "b": 7.822, "c": 8.222}, "minus_measured": {"volume": 0.83, "a": 0.061, "b": 0.081, "c": 0.107}, "volume_above_measured_percent": 3.4}, {"method": "PBE", "program": "our DFT code", "values": {"volume": 25.21, "a": 6.284, "b": 7.815, "c": 8.214}, "minus_measured": {"volume": 0.8, "a": 0.066, "b": 0.074, "c": 0.099}, "volume_above_measured_percent": 3.3, "vCPU_hours": 0.36, "longest_run": "Our DFT code, PBE relaxation (16 atoms, 48 k-points, 8 steps): 60 s on 4 vCPUs (AMD EPYC)"}, {"method": "PBEsol", "program": "our DFT code", "values": {"volume": 23.76, "a": 6.152, "b": 7.67, "c": 8.058}, "minus_measured": {"volume": -0.65, "a": -0.066, "b": -0.071, "c": -0.057}, "volume_above_measured_percent": -2.7, "vCPU_hours": 0.43, "longest_run": "Our DFT code, PBEsol relaxation (16 atoms, 48 k-points, 8 steps): 71 s on 4 vCPUs (AMD EPYC)"}, {"method": "PBEsol", "program": "VASP 6.6.1", "values": {"volume": 23.76, "a": 6.153, "b": 7.671, "c": 8.056}, "minus_measured": {"volume": -0.65, "a": -0.065, "b": -0.07, "c": -0.059}, "volume_above_measured_percent": -2.7}, {"method": "revPBE", "program": "our DFT code", "values": {"volume": 25.92, "a": 6.339, "b": 7.887, "c": 8.295}, "minus_measured": {"volume": 1.51, "a": 0.121, "b": 0.146, "c": 0.18}, "volume_above_measured_percent": 6.2, "vCPU_hours": 0.38, "longest_run": "Our DFT code, revPBE relaxation (16 atoms, 48 k-points, 7 steps): 59 s on 4 vCPUs (AMD EPYC)"}, {"method": "RPBE", "program": "our DFT code", "values": {"volume": 26.21, "a": 6.363, "b": 7.918, "c": 8.324}, "minus_measured": {"volume": 1.8, "a": 0.145, "b": 0.177, "c": 0.209}, "volume_above_measured_percent": 7.4, "vCPU_hours": 0.49, "longest_run": "Our DFT code, RPBE relaxation (16 atoms, 48 k-points, 9 steps): 90 s on 4 vCPUs (AMD EPYC)"}], "GGAs with dispersion forces": [{"method": "BEEF-vdW", "program": "VASP 6.6.1", "values": {"volume": 26.15, "a": 6.392, "b": 7.897, "c": 8.288}, "minus_measured": {"volume": 1.74, "a": 0.174, "b": 0.156, "c": 0.173}, "volume_above_measured_percent": 7.1}, {"method": "optB86b-vdW", "program": "VASP 6.6.1", "values": {"volume": 24.58, "a": 6.242, "b": 7.752, "c": 8.129}, "minus_measured": {"volume": 0.17, "a": 0.024, "b": 0.011, "c": 0.014}, "volume_above_measured_percent": 0.7}, {"method": "optB88-vdW", "program": "VASP 6.6.1", "values": {"volume": 25.15, "a": 6.313, "b": 7.793, "c": 8.181}, "minus_measured": {"volume": 0.74, "a": 0.095, "b": 0.052, "c": 0.066}, "volume_above_measured_percent": 3.0}, {"method": "PBE+D3", "program": "our DFT code", "values": {"volume": 23.91, "a": 6.173, "b": 7.686, "c": 8.062}, "minus_measured": {"volume": -0.5, "a": -0.045, "b": -0.055, "c": -0.053}, "volume_above_measured_percent": -2.1, "vCPU_hours": 0.37, "longest_run": "Our DFT code, PBE+D3 relaxation (16 atoms, 48 k-points, 7 steps): 47 s on 4 vCPUs (AMD EPYC)"}, {"method": "rev-vdW-DF2", "program": "VASP 6.6.1", "values": {"volume": 24.79, "a": 6.269, "b": 7.764, "c": 8.149}, "minus_measured": {"volume": 0.38, "a": 0.051, "b": 0.023, "c": 0.034}, "volume_above_measured_percent": 1.5}, {"method": "revPBE+D3", "program": "our DFT code", "values": {"volume": 23.39, "a": 6.129, "b": 7.642, "c": 7.993}, "minus_measured": {"volume": -1.02, "a": -0.089, "b": -0.099, "c": -0.122}, "volume_above_measured_percent": -4.2, "vCPU_hours": 0.27, "longest_run": "Our DFT code, revPBE+D3 relaxation (16 atoms, 48 k-points, 8 steps): 60 s on 4 vCPUs (AMD EPYC)"}, {"method": "rVV10", "program": "VASP 6.6.1", "values": {"volume": 25.85, "a": 6.377, "b": 7.858, "c": 8.254}, "minus_measured": {"volume": 1.44, "a": 0.159, "b": 0.117, "c": 0.139}, "volume_above_measured_percent": 5.9}, {"method": "vdW-DF-cx", "program": "VASP 6.6.1", "values": {"volume": 23.98, "a": 6.184, "b": 7.695, "c": 8.063}, "minus_measured": {"volume": -0.43, "a": -0.034, "b": -0.046, "c": -0.052}, "volume_above_measured_percent": -1.8}, {"method": "vdW-DF2", "program": "VASP 6.6.1", "values": {"volume": 29.84}, "minus_measured": {"volume": 5.43}, "volume_above_measured_percent": 22.2, "notes_on_the_results": {"notes": ["Its relaxed structure has space group Pa-3."]}}, {"method": "vdW-DF3-opt2", "program": "VASP 6.6.1", "values": {"volume": 24.59, "a": 6.251, "b": 7.743, "c": 8.127}, "minus_measured": {"volume": 0.18, "a": 0.033, "b": 0.002, "c": 0.012}, "volume_above_measured_percent": 0.7}], "meta-GGAs": [{"method": "LAK", "program": "VASP 6.6.1", "values": {"volume": 26.48, "a": 6.394, "b": 7.909, "c": 8.379}, "minus_measured": {"volume": 2.07, "a": 0.176, "b": 0.168, "c": 0.264}, "volume_above_measured_percent": 8.5}, {"method": "MS2", "program": "VASP 6.6.1", "values": {"volume": 23.69, "a": 6.14, "b": 7.663, "c": 8.054}, "minus_measured": {"volume": -0.72, "a": -0.078, "b": -0.078, "c": -0.061}, "volume_above_measured_percent": -3.0}, {"method": "OFR2", "program": "VASP 6.6.1", "values": {"volume": 23.7, "a": 6.156, "b": 7.656, "c": 8.046}, "minus_measured": {"volume": -0.71, "a": -0.062, "b": -0.085, "c": -0.069}, "volume_above_measured_percent": -2.9}, {"method": "revTPSS", "program": "VASP 6.6.1", "values": {"volume": 23.75, "a": 6.153, "b": 7.688, "c": 8.035}, "minus_measured": {"volume": -0.66, "a": -0.065, "b": -0.053, "c": -0.08}, "volume_above_measured_percent": -2.7}, {"method": "r²SCAN", "program": "our DFT code", "values": {"volume": 24.45, "a": 6.22, "b": 7.729, "c": 8.138}, "minus_measured": {"volume": 0.04, "a": 0.002, "b": -0.012, "c": 0.023}, "volume_above_measured_percent": 0.2, "vCPU_hours": 0.64, "longest_run": "Our DFT code, r²SCAN single point with band energies (16 atoms, 72 k-points, bands at 95 k-points): 50 s on 16 vCPUs (Intel Xeon)"}, {"method": "r²SCAN", "program": "VASP 6.6.1", "values": {"volume": 24.49, "a": 6.22, "b": 7.74, "c": 8.14}, "minus_measured": {"volume": 0.08, "a": 0.002, "b": -0.001, "c": 0.025}, "volume_above_measured_percent": 0.3}, {"method": "r²SCAN", "program": "ABINIT 10.8.3", "values": {"volume": 24.45, "a": 6.217, "b": 7.734, "c": 8.135}, "minus_measured": {"volume": 0.04, "a": -0.001, "b": -0.007, "c": 0.02}, "volume_above_measured_percent": 0.1}, {"method": "r²SCAN+D3", "program": "our DFT code", "values": {"volume": 23.91, "a": 6.172, "b": 7.676, "c": 8.075}, "minus_measured": {"volume": -0.5, "a": -0.046, "b": -0.065, "c": -0.04}, "volume_above_measured_percent": -2.1, "vCPU_hours": 0.45, "longest_run": "Our DFT code, r²SCAN+D3 single point with band energies (16 atoms, 72 k-points, bands at 94 k-points): 31 s on 16 vCPUs (Intel Xeon)"}, {"method": "r²SCAN+D4", "program": "our DFT code", "values": {"volume": 24.1, "a": 6.188, "b": 7.694, "c": 8.096}, "minus_measured": {"volume": -0.31, "a": -0.03, "b": -0.047, "c": -0.019}, "volume_above_measured_percent": -1.3, "vCPU_hours": 0.45, "longest_run": "Our DFT code, r²SCAN+D4 single point (16 atoms, 24 k-points, spin-polarised): 43 s on 4 vCPUs (Intel Xeon)"}, {"method": "r²SCAN+rVV10", "program": "our DFT code", "values": {"volume": 24.05, "a": 6.186, "b": 7.69, "c": 8.087}, "minus_measured": {"volume": -0.36, "a": -0.032, "b": -0.051, "c": -0.028}, "volume_above_measured_percent": -1.5, "vCPU_hours": 0.99, "longest_run": "Our DFT code, r²SCAN+rVV10 relaxation (16 atoms, 48 k-points, 6 steps): 1.7 min on 16 vCPUs (Intel Xeon)"}, {"method": "r²SCAN-L", "program": "VASP 6.6.1", "values": {"volume": 24.02, "a": 6.194, "b": 7.684, "c": 8.074}, "minus_measured": {"volume": -0.39, "a": -0.024, "b": -0.057, "c": -0.041}, "volume_above_measured_percent": -1.6}, {"method": "SCAN", "program": "VASP 6.6.1", "values": {"volume": 23.91, "a": 6.158, "b": 7.679, "c": 8.09}, "minus_measured": {"volume": -0.5, "a": -0.06, "b": -0.062, "c": -0.025}, "volume_above_measured_percent": -2.1}], "hybrid functionals": [{"method": "B3LYP", "program": "our DFT code", "values": {"volume": 26.31, "a": 6.406, "b": 7.892, "c": 8.327}, "minus_measured": {"volume": 1.9, "a": 0.188, "b": 0.151, "c": 0.212}, "volume_above_measured_percent": 7.8, "vCPU_hours": 6.0, "longest_run": "Our DFT code, B3LYP relaxation (16 atoms, 36 k-points, 9 steps): 10 min on 16 vCPUs (AMD EPYC)"}, {"method": "HSE06", "program": "our DFT code", "values": {"volume": 24.69, "a": 6.214, "b": 7.783, "c": 8.169}, "minus_measured": {"volume": 0.28, "a": -0.004, "b": 0.042, "c": 0.054}, "volume_above_measured_percent": 1.1, "vCPU_hours": 3.6, "longest_run": "Our DFT code, HSE06 relaxation (16 atoms, 36 k-points, 6 steps): 6.4 min on 16 vCPUs (AMD EPYC)"}, {"method": "HSE06", "program": "VASP 6.6.1", "values": {"volume": 24.67, "a": 6.21, "b": 7.77, "c": 8.179}, "minus_measured": {"volume": 0.26, "a": -0.008, "b": 0.029, "c": 0.064}, "volume_above_measured_percent": 1.0}, {"method": "HSE06+D3", "program": "our DFT code", "values": {"volume": 23.26, "a": 6.087, "b": 7.641, "c": 8}, "minus_measured": {"volume": -1.15, "a": -0.131, "b": -0.1, "c": -0.115}, "volume_above_measured_percent": -4.7, "vCPU_hours": 4.3, "longest_run": "Our DFT code, HSE06+D3 relaxation (16 atoms, 36 k-points, 8 steps): 9.0 min on 16 vCPUs (AMD EPYC)"}, {"method": "HSEsol", "program": "our DFT code", "values": {"volume": 23.79, "a": 6.133, "b": 7.686, "c": 8.073}, "minus_measured": {"volume": -0.62, "a": -0.085, "b": -0.055, "c": -0.042}, "volume_above_measured_percent": -2.6, "vCPU_hours": 4.1, "longest_run": "Our DFT code, HSEsol relaxation (16 atoms, 36 k-points, 6 steps): 6.8 min on 16 vCPUs (AMD EPYC)"}, {"method": "PBE0", "program": "our DFT code", "values": {"volume": 24.62, "a": 6.209, "b": 7.772, "c": 8.162}, "minus_measured": {"volume": 0.21, "a": -0.009, "b": 0.031, "c": 0.047}, "volume_above_measured_percent": 0.8, "vCPU_hours": 4.5, "longest_run": "Our DFT code, PBE0 relaxation (16 atoms, 36 k-points, 7 steps): 7.6 min on 16 vCPUs (AMD EPYC)"}, {"method": "r²SCAN0", "program": "our DFT code", "values": {"volume": 24.31, "a": 6.182, "b": 7.736, "c": 8.132}, "minus_measured": {"volume": -0.1, "a": -0.036, "b": -0.005, "c": 0.017}, "volume_above_measured_percent": -0.4, "vCPU_hours": 6.7, "longest_run": "Our DFT code, r²SCAN0 relaxation (16 atoms, 36 k-points, 6 steps): 13 min on 16 vCPUs (AMD EPYC)"}, {"method": "r²SCANh", "program": "our DFT code", "values": {"volume": 24.38, "a": 6.2, "b": 7.735, "c": 8.135}, "minus_measured": {"volume": -0.03, "a": -0.018, "b": -0.006, "c": 0.02}, "volume_above_measured_percent": -0.1, "vCPU_hours": 3.5, "longest_run": "Our DFT code, r²SCANh relaxation (16 atoms, 36 k-points, 4 steps): 4.6 min on 16 vCPUs (AMD EPYC)"}]}}